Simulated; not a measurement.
{"formula": "Na2Ti3O7", "space_group": "P2_1/m", "property": "heat capacity and entropy", "units": {"heat capacity": "J/(K·mol of atoms)", "standard entropy": "J/(K·mol of atoms)"}, "notes": ["A measured heat capacity is at constant pressure, and so tends to lie above one at constant volume. It also includes any share of the spins and of the conduction electrons.", "A measured entropy includes any share of the spins and of the conduction electrons, and what expansion adds, which a value at a fixed volume leaves out.", "The starting structure is a measured one from the Crystallography Open Database, with 24 atoms in the primitive cell.", "A method without structure_from relaxed the crystal itself. Its time sums all of its runs on this crystal, with any search of magnetic orders. A method with structure_from starts from that ground state, whose runs its time leaves out, and so does one with relaxed_again_from, which then relaxes the crystal by its own method. Runs on elements and free atoms, which many crystals share, are mostly left out too. Machines differ, so like runs' times can differ severalfold. K-points are counted before symmetry."], "measured": [{"quantity": "heat capacity", "value": 19.17, "conditions": "at 300 K, from measured enthalpy increments", "source": "assessed by Bennington and Brown, Bureau of Mines Report of Investigations 7778, 1973"}, {"quantity": "standard entropy", "value": 19.49, "conditions": "at 298 K, from low-temperature heat capacities", "source": "quoted by Bennington and Brown, Bureau of Mines Report of Investigations 7778, 1973"}], "calculated": {"learned potentials": [{"method": "PET-MAD", "program": "the learned potential PET-MAD", "relaxed_again_from": "r²SCAN", "calculation": "harmonic phonons in a learned potential", "qualified_as": {"heat capacity": "harmonic, at constant volume, on a structure that the potential relaxed and DFT didn't, at 298 K", "standard entropy": "harmonic, on a structure that the potential relaxed and DFT didn't, at 298 K"}, "values": {"heat capacity": 19.5, "standard entropy": 20.4}, "minus_measured": {"heat capacity": 0.3, "standard entropy": 0.9}, "vCPU_hours": 0.1, "longest_run": "phonopy, phonon spectrum and thermal properties from given force constants (24 atoms): 3 s on 4 vCPUs (Intel Xeon)"}, {"method": "PET-OMAD", "program": "the learned potential PET-OMAD", "relaxed_again_from": "r²SCAN", "calculation": "harmonic phonons in a learned potential", "qualified_as": {"heat capacity": "harmonic, at constant volume, on a structure that the potential relaxed and DFT didn't, at 298 K", "standard entropy": "harmonic, on a structure that the potential relaxed and DFT didn't, at 298 K"}, "values": {"heat capacity": 19.4, "standard entropy": 20.4}, "minus_measured": {"heat capacity": 0.2, "standard entropy": 0.9}, "vCPU_hours": 0.088, "longest_run": "phonopy, phonon spectrum and thermal properties from given force constants (24 atoms): 3 s on 4 vCPUs (Intel Xeon)"}, {"method": "PET-OMat", "program": "the learned potential PET-OMat", "relaxed_again_from": "r²SCAN", "calculation": "harmonic phonons in a learned potential", "qualified_as": {"heat capacity": "harmonic, at constant volume, on a structure that the potential relaxed and DFT didn't, at 298 K", "standard entropy": "harmonic, on a structure that the potential relaxed and DFT didn't, at 298 K"}, "values": {"heat capacity": 19.5, "standard entropy": 20.9}, "minus_measured": {"heat capacity": 0.3, "standard entropy": 1.4}, "vCPU_hours": 0.087, "longest_run": "phonopy, phonon spectrum and thermal properties from given force constants (24 atoms): 3 s on 4 vCPUs (Intel Xeon)"}], "GGAs": [{"method": "PBEsol", "program": "dft", "relaxed_again_from": "r²SCAN", "calculation": "harmonic phonons", "qualified_as": {"heat capacity": "harmonic, at constant volume, at 298 K, on the crystal relaxed again in that", "standard entropy": "harmonic, at 298 K, on the crystal relaxed again in that"}, "values": {"heat capacity": 19.3, "standard entropy": 20.2}, "minus_measured": {"heat capacity": 0.1, "standard entropy": 0.7}, "vCPU_hours": 13, "longest_run": "PBEsol DFPT permittivity and Born charges with their ground state (24 atoms, 36 k-points, 128-point k-mesh for the field's response in a reduced basis): 58 s on 16 vCPUs (AMD EPYC)"}], "meta-GGAs": [{"method": "r²SCAN", "program": "dft", "structure_from": "r²SCAN", "calculation": "harmonic phonons", "qualified_as": {"heat capacity": "harmonic, at constant volume, at 298 K", "standard entropy": "harmonic, at 298 K"}, "values": {"heat capacity": 19.1, "standard entropy": 19.8}, "minus_measured": {"heat capacity": -0.1, "standard entropy": 0.3}, "vCPU_hours": 19, "longest_run": "r²SCAN DFPT permittivity and Born charges with their ground state (24 atoms, 36 k-points, 96-point k-mesh for the field's response in a reduced basis): 1.9 min on 16 vCPUs (AMD EPYC)"}]}}